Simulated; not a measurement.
{"formula": "ScAlO3", "space_group": "Pnma", "property": "cell", "units": {"volume": "Å³ per atom", "a": "Å", "b": "Å", "c": "Å"}, "notes": ["The measured volume is a single paper's, mostly at room temperature, and other papers' can differ from it by 1 or 2%.", "A calculated cell leaves out zero-point and thermal expansion, unless its method names them.", "The starting structure is a measured one from the Crystallography Open Database, with 20 atoms in the primitive cell.", "A method without structure_from relaxed the crystal itself. Its time sums all of its runs on this crystal, with any search of magnetic orders. A method with structure_from starts from that ground state, whose runs its time leaves out, and so does one with relaxed_again_from, which then relaxes the crystal by its own method. Runs on elements and free atoms, which many crystals share, are mostly left out too. Machines differ, so like runs' times can differ severalfold. K-points are counted before symmetry."], "measured": [{"quantity": "volume", "value": 9.29, "conditions": "at 293 K", "source": "Yamanaka et al., Journal of Mineralogical and Petrological Sciences 95, 182, 2000; COD 1544886"}, {"quantity": "a", "value": 5.231, "conditions": "at 293 K", "source": "Yamanaka et al., Journal of Mineralogical and Petrological Sciences 95, 182, 2000; COD 1544886"}, {"quantity": "b", "value": 7.2, "conditions": "at 293 K", "source": "Yamanaka et al., Journal of Mineralogical and Petrological Sciences 95, 182, 2000; COD 1544886"}, {"quantity": "c", "value": 4.936, "conditions": "at 293 K", "source": "Yamanaka et al., Journal of Mineralogical and Petrological Sciences 95, 182, 2000; COD 1544886"}], "calculated": {"the local density approximation": [{"method": "LDA", "program": "our DFT code", "values": {"volume": 8.98, "a": 5.179, "b": 7.122, "c": 4.869}, "minus_measured": {"volume": -0.31, "a": -0.052, "b": -0.078, "c": -0.067}, "volume_above_measured_percent": -3.4, "vCPU_hours": 0.071, "longest_run": "Our DFT code, LDA relaxation (20 atoms, 72 k-points, 6 steps): 20 s on 4 vCPUs (AMD EPYC)"}], "GGAs": [{"method": "AM05", "program": "VASP 6.6.1", "values": {"volume": 9.28, "a": 5.221, "b": 7.219, "c": 4.922}, "minus_measured": {"volume": -0.01, "a": -0.01, "b": 0.019, "c": -0.014}, "volume_above_measured_percent": -0.2}, {"method": "BLYP", "program": "our DFT code", "values": {"volume": 9.75, "a": 5.283, "b": 7.381, "c": 5.003}, "minus_measured": {"volume": 0.46, "a": 0.052, "b": 0.181, "c": 0.067}, "volume_above_measured_percent": 4.9, "vCPU_hours": 0.083, "longest_run": "Our DFT code, BLYP relaxation (20 atoms, 72 k-points, 8 steps): 27 s on 4 vCPUs (AMD EPYC)"}, {"method": "PBE", "program": "our DFT code", "values": {"volume": 9.54, "a": 5.258, "b": 7.302, "c": 4.967}, "minus_measured": {"volume": 0.25, "a": 0.027, "b": 0.102, "c": 0.031}, "volume_above_measured_percent": 2.6, "vCPU_hours": 0.07, "longest_run": "Our DFT code, PBE relaxation (20 atoms, 72 k-points, 8 steps): 30 s on 4 vCPUs (AMD EPYC)"}, {"method": "PBEsol", "program": "our DFT code", "values": {"volume": 9.25, "a": 5.22, "b": 7.209, "c": 4.918}, "minus_measured": {"volume": -0.04, "a": -0.011, "b": 0.009, "c": -0.018}, "volume_above_measured_percent": -0.4, "vCPU_hours": 0.066, "longest_run": "Our DFT code, PBEsol relaxation (20 atoms, 72 k-points, 7 steps): 24 s on 4 vCPUs (AMD EPYC)"}, {"method": "revPBE", "program": "our DFT code", "values": {"volume": 9.72, "a": 5.281, "b": 7.364, "c": 4.997}, "minus_measured": {"volume": 0.43, "a": 0.05, "b": 0.164, "c": 0.061}, "volume_above_measured_percent": 4.5, "vCPU_hours": 0.073, "longest_run": "Our DFT code, revPBE relaxation (20 atoms, 72 k-points, 8 steps): 27 s on 4 vCPUs (AMD EPYC)"}, {"method": "RPBE", "program": "our DFT code", "values": {"volume": 9.78, "a": 5.29, "b": 7.385, "c": 5.007}, "minus_measured": {"volume": 0.49, "a": 0.059, "b": 0.185, "c": 0.071}, "volume_above_measured_percent": 5.2, "vCPU_hours": 0.086, "longest_run": "Our DFT code, RPBE relaxation (20 atoms, 72 k-points, 8 steps): 27 s on 4 vCPUs (AMD EPYC)"}, {"method": "PBEsol, at 300 K with vibrations, on the crystal relaxed again in that", "program": "Our DFT code; the learned potential PET-OMAD; the learned potential PET-MAD; the learned potential PET-OMat", "relaxed_again_from": "r²SCAN", "calculation": "quasi-harmonic phonons", "notes": ["Learned potentials only chose its wavevectors and screened its stability."], "values": {"volume": 9.37}, "details": {"volume": "and 9.25 without them"}, "minus_measured": {"volume": 0.08}, "vCPU_hours": 1.0, "longest_run": "Our DFT code, PBEsol relaxation (20 atoms, 72 k-points, 7 steps): 27 s on 4 vCPUs (AMD EPYC)"}], "GGAs with dispersion forces": [{"method": "BEEF-vdW", "program": "VASP 6.6.1", "values": {"volume": 9.59, "a": 5.257, "b": 7.328, "c": 4.978}, "minus_measured": {"volume": 0.3, "a": 0.026, "b": 0.128, "c": 0.042}, "volume_above_measured_percent": 3.2}, {"method": "optB86b-vdW", "program": "VASP 6.6.1", "values": {"volume": 9.37, "a": 5.241, "b": 7.237, "c": 4.94}, "minus_measured": {"volume": 0.08, "a": 0.01, "b": 0.037, "c": 0.004}, "volume_above_measured_percent": 0.8}, {"method": "optB88-vdW", "program": "VASP 6.6.1", "values": {"volume": 9.43, "a": 5.247, "b": 7.258, "c": 4.951}, "minus_measured": {"volume": 0.14, "a": 0.016, "b": 0.058, "c": 0.015}, "volume_above_measured_percent": 1.4}, {"method": "PBE+D3", "program": "our DFT code", "values": {"volume": 9.33, "a": 5.232, "b": 7.229, "c": 4.933}, "minus_measured": {"volume": 0.04, "a": 0.001, "b": 0.029, "c": -0.003}, "volume_above_measured_percent": 0.4, "vCPU_hours": 0.067, "longest_run": "Our DFT code, PBE+D3 relaxation (20 atoms, 72 k-points, 6 steps): 23 s on 4 vCPUs (AMD EPYC)"}, {"method": "rev-vdW-DF2", "program": "VASP 6.6.1", "values": {"volume": 9.38, "a": 5.242, "b": 7.241, "c": 4.943}, "minus_measured": {"volume": 0.09, "a": 0.011, "b": 0.041, "c": 0.007}, "volume_above_measured_percent": 0.9}, {"method": "revPBE+D3", "program": "our DFT code", "values": {"volume": 9.31, "a": 5.229, "b": 7.221, "c": 4.929}, "minus_measured": {"volume": 0.02, "a": -0.002, "b": 0.021, "c": -0.007}, "volume_above_measured_percent": 0.1, "vCPU_hours": 0.072, "longest_run": "Our DFT code, revPBE+D3 relaxation (20 atoms, 72 k-points, 7 steps): 25 s on 4 vCPUs (AMD EPYC)"}, {"method": "rVV10", "program": "VASP 6.6.1", "values": {"volume": 9.61, "a": 5.276, "b": 7.313, "c": 4.984}, "minus_measured": {"volume": 0.32, "a": 0.045, "b": 0.113, "c": 0.048}, "volume_above_measured_percent": 3.4}, {"method": "vdW-DF-cx", "program": "VASP 6.6.1", "values": {"volume": 9.31, "a": 5.233, "b": 7.219, "c": 4.93}, "minus_measured": {"volume": 0.02, "a": 0.002, "b": 0.019, "c": -0.006}, "volume_above_measured_percent": 0.2}, {"method": "vdW-DF2", "program": "VASP 6.6.1", "values": {"volume": 9.89, "a": 5.313, "b": 7.398, "c": 5.03}, "minus_measured": {"volume": 0.6, "a": 0.082, "b": 0.198, "c": 0.094}, "volume_above_measured_percent": 6.3}, {"method": "vdW-DF3-opt2", "program": "VASP 6.6.1", "values": {"volume": 9.34, "a": 5.237, "b": 7.228, "c": 4.936}, "minus_measured": {"volume": 0.05, "a": 0.006, "b": 0.028, "c": 0.0}, "volume_above_measured_percent": 0.5}], "meta-GGAs": [{"method": "LAK", "program": "VASP 6.6.1", "values": {"volume": 9.42, "a": 5.246, "b": 7.249, "c": 4.955}, "minus_measured": {"volume": 0.13, "a": 0.015, "b": 0.049, "c": 0.019}, "volume_above_measured_percent": 1.3}, {"method": "MS2", "program": "VASP 6.6.1", "values": {"volume": 9.26, "a": 5.221, "b": 7.201, "c": 4.927}, "minus_measured": {"volume": -0.03, "a": -0.01, "b": 0.001, "c": -0.009}, "volume_above_measured_percent": -0.4}, {"method": "revTPSS", "program": "VASP 6.6.1", "values": {"volume": 9.36, "a": 5.246, "b": 7.225, "c": 4.941}, "minus_measured": {"volume": 0.07, "a": 0.015, "b": 0.025, "c": 0.005}, "volume_above_measured_percent": 0.7}, {"method": "r²SCAN", "program": "our DFT code", "values": {"volume": 9.28, "a": 5.223, "b": 7.211, "c": 4.928}, "minus_measured": {"volume": -0.01, "a": -0.008, "b": 0.011, "c": -0.008}, "volume_above_measured_percent": -0.2, "vCPU_hours": 0.19, "longest_run": "Our DFT code, r²SCAN single point (20 atoms, 72 k-points, spin-polarised): 29 s on 4 vCPUs (AMD EPYC)"}, {"method": "r²SCAN", "program": "VASP 6.6.1", "values": {"volume": 9.27, "a": 5.22, "b": 7.206, "c": 4.926}, "minus_measured": {"volume": -0.02, "a": -0.011, "b": 0.006, "c": -0.01}, "volume_above_measured_percent": -0.3}, {"method": "r²SCAN+D3", "program": "our DFT code", "values": {"volume": 9.19, "a": 5.211, "b": 7.18, "c": 4.913}, "minus_measured": {"volume": -0.1, "a": -0.02, "b": -0.02, "c": -0.023}, "volume_above_measured_percent": -1.1, "vCPU_hours": 0.16, "longest_run": "Our DFT code, r²SCAN+D3 single point (20 atoms, 72 k-points, spin-polarised): 25 s on 4 vCPUs (AMD EPYC)"}, {"method": "r²SCAN+D4", "program": "our DFT code", "values": {"volume": 9.21, "a": 5.212, "b": 7.188, "c": 4.916}, "minus_measured": {"volume": -0.08, "a": -0.019, "b": -0.012, "c": -0.02}, "volume_above_measured_percent": -0.9, "vCPU_hours": 0.12, "longest_run": "Our DFT code, r²SCAN+D4 single point (20 atoms, 72 k-points, spin-polarised): 25 s on 4 vCPUs (AMD EPYC)"}, {"method": "r²SCAN+rVV10", "program": "our DFT code", "values": {"volume": 9.22, "a": 5.217, "b": 7.19, "c": 4.918}, "minus_measured": {"volume": -0.07, "a": -0.014, "b": -0.01, "c": -0.018}, "volume_above_measured_percent": -0.8, "vCPU_hours": 0.17, "longest_run": "Our DFT code, r²SCAN+rVV10 single point (20 atoms, 72 k-points, spin-polarised): 31 s on 4 vCPUs (AMD EPYC)"}, {"method": "SCAN", "program": "VASP 6.6.1", "values": {"volume": 9.22, "a": 5.215, "b": 7.191, "c": 4.919}, "minus_measured": {"volume": -0.07, "a": -0.016, "b": -0.009, "c": -0.017}, "volume_above_measured_percent": -0.8}, {"method": "r²SCAN, at 300 K with vibrations", "program": "Our DFT code; the learned potential PET-OMAD; the learned potential PET-MAD; the learned potential PET-OMat", "structure_from": "r²SCAN", "calculation": "quasi-harmonic phonons", "notes": ["Learned potentials only chose its wavevectors and screened its stability."], "values": {"volume": 9.39}, "details": {"volume": "and 9.28 without them"}, "minus_measured": {"volume": 0.1}, "vCPU_hours": 2.0, "longest_run": "Our DFT code, r²SCAN single point (40 atoms, 30 k-points): 25 s on 16 vCPUs (Intel Xeon)"}], "hybrid functionals": [{"method": "B3LYP", "program": "our DFT code", "values": {"volume": 9.45, "a": 5.238, "b": 7.283, "c": 4.957}, "minus_measured": {"volume": 0.16, "a": 0.007, "b": 0.083, "c": 0.021}, "volume_above_measured_percent": 1.7, "vCPU_hours": 1.1, "longest_run": "Our DFT code, B3LYP relaxation (20 atoms, 24 k-points, 6 steps): 2.2 min on 16 vCPUs (Intel Xeon)"}, {"method": "HSE06", "program": "our DFT code", "values": {"volume": 9.25, "a": 5.213, "b": 7.205, "c": 4.924}, "minus_measured": {"volume": -0.04, "a": -0.018, "b": 0.005, "c": -0.012}, "volume_above_measured_percent": -0.5, "vCPU_hours": 0.71, "longest_run": "Our DFT code, HSE06 relaxation (20 atoms, 24 k-points, 5 steps): 66 s on 16 vCPUs (AMD EPYC)"}, {"method": "HSE06+D3", "program": "our DFT code", "values": {"volume": 9.02, "a": 5.181, "b": 7.131, "c": 4.884}, "minus_measured": {"volume": -0.27, "a": -0.05, "b": -0.069, "c": -0.052}, "volume_above_measured_percent": -2.9, "vCPU_hours": 0.81, "longest_run": "Our DFT code, HSE06+D3 relaxation (20 atoms, 24 k-points, 6 steps): 99 s on 16 vCPUs (AMD EPYC)"}, {"method": "HSEsol", "program": "our DFT code", "values": {"volume": 9.07, "a": 5.185, "b": 7.15, "c": 4.89}, "minus_measured": {"volume": -0.22, "a": -0.046, "b": -0.05, "c": -0.046}, "volume_above_measured_percent": -2.5, "vCPU_hours": 0.87, "longest_run": "Our DFT code, HSEsol relaxation (20 atoms, 24 k-points, 5 steps): 1.9 min on 16 vCPUs (AMD EPYC)"}, {"method": "PBE0", "program": "our DFT code", "values": {"volume": 9.25, "a": 5.213, "b": 7.205, "c": 4.924}, "minus_measured": {"volume": -0.04, "a": -0.018, "b": 0.005, "c": -0.012}, "volume_above_measured_percent": -0.5, "vCPU_hours": 0.89, "longest_run": "Our DFT code, PBE0 relaxation (20 atoms, 24 k-points, 5 steps): 1.7 min on 16 vCPUs (Intel Xeon)"}, {"method": "r²SCAN0", "program": "our DFT code", "values": {"volume": 9.12, "a": 5.196, "b": 7.161, "c": 4.903}, "minus_measured": {"volume": -0.17, "a": -0.035, "b": -0.039, "c": -0.033}, "volume_above_measured_percent": -1.9, "vCPU_hours": 2.4, "longest_run": "Our DFT code, r²SCAN0 relaxation (20 atoms, 24 k-points, 6 steps): 8.0 min on 16 vCPUs (Intel Xeon)"}, {"method": "r²SCANh", "program": "our DFT code", "values": {"volume": 9.22, "a": 5.212, "b": 7.193, "c": 4.917}, "minus_measured": {"volume": -0.07, "a": -0.019, "b": -0.007, "c": -0.019}, "volume_above_measured_percent": -0.9, "vCPU_hours": 0.65, "longest_run": "Our DFT code, r²SCANh relaxation (20 atoms, 24 k-points, 4 steps): 72 s on 16 vCPUs (AMD EPYC)"}], "quantum Monte Carlo and coupled clusters": [{"method": "AFQMC", "program": "Our DFT code; VASP 6.6.1", "structure_from": "r²SCAN", "calculation": "AFQMC on the volume", "qualified_as": {"volume": "in a supercell of 20 atoms, carried to the infinite crystal by the RPA"}, "uncertainty_of_the_calculation": {"volume": 0.1}, "notes": ["Our DFT code calculated the energy by auxiliary-field quantum Monte Carlo (AFQMC) at 8.40, 9.28 and 10.26 Å³ per atom, in a supercell of 20 atoms at one k-point, with a basis made from PBEsol's orbitals. VASP carried it to the infinite crystal by the random-phase approximation (RPA) on Hartree–Fock orbitals. The cell's shape changes as it does under a slight pressure in r²SCAN. At each volume, r²SCAN relaxed the atoms.", "Correlation in the outer cores of Al and As is left out here, and in tests with the RPA that omission enlarged three compounds' volumes by 0.7 to 2.5%."], "values": {"volume": 9.31}, "minus_measured": {"volume": 0.02}}]}, "without_a_value": [{"methods": ["OFR2 in VASP"], "why": "Our set-up doesn't run it."}]}